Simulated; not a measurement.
{"formula": "AlP", "space_group": "F-43m", "property": "heat capacity and entropy", "units": {"heat capacity": "J/(K·mol of atoms)"}, "notes": ["A measured heat capacity is at constant pressure, and so tends to lie above one at constant volume. It also includes any share of the spins and of the conduction electrons.", "The starting structure is a measured one from the Crystallography Open Database, with 2 atoms in the primitive cell.", "A method without structure_from relaxed the crystal itself. Its time sums all of its runs on this crystal, with any search of magnetic orders. A method with structure_from starts from that ground state, whose runs its time leaves out, and so does one with relaxed_again_from, which then relaxes the crystal by its own method. Runs on elements and free atoms, which many crystals share, are mostly left out too. Machines differ, so like runs' times can differ severalfold. K-points are counted before symmetry."], "measured": [{"quantity": "heat capacity", "value": 21.07, "conditions": "at 300 K", "source": "quoted by Adachi, Properties of Semiconductor Alloys, 2009"}], "calculated": {"learned potentials": [{"method": "PET-MAD, harmonic, at constant volume, on a structure that the potential relaxed and DFT didn't, at 298 K", "program": "the learned potential PET-MAD", "relaxed_again_from": "r²SCAN", "calculation": "harmonic phonons in a learned potential", "values": {"heat capacity": 20.5}, "minus_measured": {"heat capacity": -0.6}, "vCPU_hours": 0.024, "longest_run": "phonopy, phonon spectrum and thermal properties from given force constants (2 atoms): 1 s on 4 vCPUs (AMD EPYC)"}, {"method": "PET-MAD, quasi-harmonic to first order, at constant pressure, on a structure that the potential relaxed and DFT didn't, at 300 K", "program": "the learned potential PET-MAD", "relaxed_again_from": "r²SCAN", "calculation": "quasi-harmonic phonons in a learned potential", "values": {"heat capacity": 20.7}, "minus_measured": {"heat capacity": -0.4}, "vCPU_hours": 0.042, "longest_run": "The learned potential PET-MAD, relaxation, and quasi-harmonic phonons in supercells (2-atom unit cell): 27 s on 4 vCPUs (Intel Xeon)"}, {"method": "PET-OMAD, harmonic, at constant volume, on a structure that the potential relaxed and DFT didn't, at 298 K", "program": "the learned potential PET-OMAD", "relaxed_again_from": "r²SCAN", "calculation": "harmonic phonons in a learned potential", "values": {"heat capacity": 20.7}, "minus_measured": {"heat capacity": -0.4}, "vCPU_hours": 0.02, "longest_run": "phonopy, phonon spectrum and thermal properties from given force constants (2 atoms): 2 s on 4 vCPUs (AMD EPYC)"}, {"method": "PET-OMAD, quasi-harmonic to first order, at constant pressure, on a structure that the potential relaxed and DFT didn't, at 300 K", "program": "the learned potential PET-OMAD", "relaxed_again_from": "r²SCAN", "calculation": "quasi-harmonic phonons in a learned potential", "values": {"heat capacity": 20.8}, "minus_measured": {"heat capacity": -0.3}, "vCPU_hours": 0.034, "longest_run": "The learned potential PET-OMAD, relaxation, and quasi-harmonic phonons in supercells (2-atom unit cell): 22 s on 4 vCPUs (AMD EPYC)"}, {"method": "PET-OMat, harmonic, at constant volume, on a structure that the potential relaxed and DFT didn't, at 298 K", "program": "the learned potential PET-OMat", "relaxed_again_from": "r²SCAN", "calculation": "harmonic phonons in a learned potential", "values": {"heat capacity": 20.7}, "minus_measured": {"heat capacity": -0.4}, "vCPU_hours": 0.016, "longest_run": "phonopy, phonon spectrum and thermal properties from given force constants (2 atoms): 1 s on 4 vCPUs (AMD EPYC)"}, {"method": "PET-OMat, quasi-harmonic to first order, at constant pressure, on a structure that the potential relaxed and DFT didn't, at 300 K", "program": "the learned potential PET-OMat", "relaxed_again_from": "r²SCAN", "calculation": "quasi-harmonic phonons in a learned potential", "values": {"heat capacity": 20.8}, "minus_measured": {"heat capacity": -0.3}, "vCPU_hours": 0.034, "longest_run": "The learned potential PET-OMat, relaxation, and quasi-harmonic phonons in supercells (2-atom unit cell): 22 s on 4 vCPUs (AMD EPYC)"}], "GGAs": [{"method": "PBEsol, quasi-harmonic to first order, at constant pressure, with the electrons' part, if any, at 300 K, on the crystal relaxed again in that", "program": "The DFT code; the learned potential PET-OMAD; the learned potential PET-MAD; the learned potential PET-OMat", "relaxed_again_from": "r²SCAN", "calculation": "quasi-harmonic phonons", "notes": ["Learned potentials only chose its wavevectors and screened its stability."], "values": {"heat capacity": 20.7}, "minus_measured": {"heat capacity": -0.4}, "vCPU_hours": 0.52, "longest_run": "PBEsol single point (12 atoms, 120 k-points): 24 s on 4 vCPUs (Intel Xeon)"}], "meta-GGAs": [{"method": "r²SCAN, quasi-harmonic to first order, at constant pressure, with the electrons' part, if any, at 300 K", "program": "The DFT code; the learned potential PET-OMAD; the learned potential PET-MAD; the learned potential PET-OMat", "structure_from": "r²SCAN", "calculation": "quasi-harmonic phonons", "notes": ["Learned potentials only chose its wavevectors and screened its stability."], "values": {"heat capacity": 20.5}, "minus_measured": {"heat capacity": -0.6}, "vCPU_hours": 0.92, "longest_run": "r²SCAN single point (12 atoms, 96 k-points): 41 s on 4 vCPUs (Intel Xeon)"}]}}